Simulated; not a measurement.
{"formula": "Co", "space_group": "P6_3/mmc", "property": "heat capacity and entropy", "units": {"heat capacity": "J/(K·mol of atoms)", "standard entropy": "J/(K·mol of atoms)"}, "notes": ["A measured heat capacity is at constant pressure, and so tends to lie above one at constant volume. It also includes any share of the spins and of the conduction electrons.", "A measured entropy includes any share of the spins and of the conduction electrons, and what expansion adds, which a value at a fixed volume leaves out.", "The starting structure is a measured one from the Crystallography Open Database, with 2 atoms in the primitive cell.", "Each ground state has the lowest of a few collinear magnetic orders, which needn't be the real crystal's.", "A method without structure_from relaxed the crystal itself. Its time sums all of its runs on this crystal, with any search of magnetic orders. A method with structure_from starts from that ground state, whose runs its time leaves out, and so does one with relaxed_again_from, which then relaxes the crystal by its own method. Runs on elements and free atoms, which many crystals share, are mostly left out too. Machines differ, so like runs' times can differ severalfold. K-points are counted before symmetry."], "measured": [{"quantity": "heat capacity", "value": 24.8, "conditions": "at 298 K, from a thermochemical table", "source": "quoted by the CRC Handbook of Chemistry and Physics, 2000"}, {"quantity": "standard entropy", "value": 30, "conditions": "at 298.15 K", "source": "quoted by the CRC Handbook of Chemistry and Physics, 2000"}], "calculated": {"learned potentials": [{"method": "PET-OMat, quasi-harmonic to first order, at constant pressure, on a structure that the potential relaxed and DFT didn't, at 300 K", "program": "the learned potential PET-OMat", "relaxed_again_from": "r²SCAN", "calculation": "quasi-harmonic phonons in a learned potential", "values": {"heat capacity": 23.9}, "minus_measured": {"heat capacity": -0.9}, "vCPU_hours": 0.02, "longest_run": "The learned potential PET-OMat, relaxation, and quasi-harmonic phonons in supercells (2-atom unit cell): 12 s on 4 vCPUs (Intel Xeon)"}], "GGAs": [{"method": "PBEsol, quasi-harmonic to first order, at constant pressure, with the electrons' part, if any, at 300 K, on the crystal relaxed again in that", "program": "The DFT code; the learned potential PET-OMat", "relaxed_again_from": "r²SCAN", "calculation": "quasi-harmonic phonons", "magnetic_order_of_its_ground_state": "ferromagnetic", "notes": ["Learned potentials only chose its wavevectors and screened its stability."], "values": {"heat capacity": 23.8}, "minus_measured": {"heat capacity": -1.0}, "vCPU_hours": 4.5, "longest_run": "PBEsol single point (8 atoms, 392 k-points, spin-polarised): 56 s on 4 vCPUs (Intel Xeon)"}], "meta-GGAs": [{"method": "r²SCAN, quasi-harmonic to first order, at constant pressure, with the electrons' part, if any, at 300 K", "program": "The DFT code; the learned potential PET-OMat", "structure_from": "r²SCAN", "calculation": "quasi-harmonic phonons", "magnetic_order_of_its_ground_state": "ferromagnetic", "notes": ["Learned potentials only chose its wavevectors and screened its stability."], "values": {"heat capacity": 24.8}, "minus_measured": {"heat capacity": 0.0}, "vCPU_hours": 6.9, "longest_run": "r²SCAN single point (12 atoms, 245 k-points, spin-polarised): 2.0 min on 16 vCPUs (Intel Xeon)"}]}, "without_a_value": [{"methods": ["quasi-harmonic phonons in a learned potential (potential: PET-MAD), on r²SCAN"], "why": "Our set-up doesn't run it: PET-MAD learned from calculations without spin."}, {"methods": ["quasi-harmonic phonons in a learned potential (potential: PET-OMAD), on r²SCAN"], "why": "Our set-up doesn't run it: PET-OMAD learned from calculations without spin."}]}